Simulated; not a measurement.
{"formula": "UO2", "space_group": "Fm-3m", "property": "sound and Debye temperature", "units": {"Debye temperature": "K"}, "notes": ["The starting structure is a measured one from the Crystallography Open Database, with 3 atoms in the primitive cell.", "Each ground state has the lowest of a few collinear magnetic orders, which needn't be the real crystal's.", "A method without structure_from relaxed the crystal itself. Its time sums all of its runs on this crystal, with any search of magnetic orders. A method with structure_from starts from that ground state, whose runs its time leaves out, and so does one with relaxed_again_from, which then relaxes the crystal by its own method. Runs on elements and free atoms, which many crystals share, are mostly left out too. Machines differ, so like runs' times can differ severalfold. K-points are counted before symmetry."], "measured": [{"quantity": "Debye temperature", "value": 385, "source": "quoted by Wang et al., arXiv:1201.5003, 2012"}], "calculated": {"hybrid functionals": [{"method": "B3LYP, from the polycrystal's moduli", "program": "dft", "structure_from": "B3LYP", "calculation": "small strains in a hybrid", "magnetic_order_of_its_ground_state": "antiferromagnetic", "notes": ["The DFT code strained the relaxed crystal in B3LYP. Its stresses aren't corrected for its coarse k-mesh, since we make no such correction for a magnetic insulator."], "values": {"Debye temperature": 390}, "minus_measured": {"Debye temperature": 5}, "vCPU_hours": 13, "longest_run": "B3LYP relaxation in a fixed cell for the elastic constants (6 atoms, 98 k-points, spin-polarised, 3 steps): 15 min on 16 vCPUs (Intel Xeon)"}, {"method": "HSEsol, from the polycrystal's moduli", "program": "dft", "structure_from": "HSEsol", "calculation": "small strains in a hybrid", "magnetic_order_of_its_ground_state": "antiferromagnetic", "notes": ["The DFT code strained the relaxed crystal in HSEsol. Its stresses aren't corrected for its coarse k-mesh, since we make no such correction for a magnetic insulator."], "values": {"Debye temperature": 415}, "minus_measured": {"Debye temperature": 30}, "vCPU_hours": 26, "longest_run": "HSEsol relaxation in a fixed cell for the elastic constants (6 atoms, 108 k-points, spin-polarised, 3 steps): 31 min on 16 vCPUs (AMD EPYC)"}, {"method": "r²SCAN0, from the polycrystal's moduli", "program": "dft", "structure_from": "r²SCAN0", "calculation": "small strains in a hybrid", "magnetic_order_of_its_ground_state": "antiferromagnetic", "notes": ["The DFT code strained the relaxed crystal in r²SCAN0. Its stresses aren't corrected for its coarse k-mesh, since we make no such correction for a magnetic insulator."], "values": {"Debye temperature": 412}, "minus_measured": {"Debye temperature": 27}, "vCPU_hours": 15, "longest_run": "r²SCAN0 relaxation in a fixed cell for the elastic constants (6 atoms, 108 k-points, spin-polarised, 3 steps): 8.5 min on 16 vCPUs (AMD EPYC)"}, {"method": "r²SCANh, from the polycrystal's moduli", "program": "dft", "structure_from": "r²SCANh", "calculation": "small strains in a hybrid", "magnetic_order_of_its_ground_state": "antiferromagnetic", "notes": ["The DFT code strained the relaxed crystal in r²SCANh. Its stresses aren't corrected for its coarse k-mesh, since we make no such correction for a magnetic insulator."], "values": {"Debye temperature": 399}, "minus_measured": {"Debye temperature": 14}, "vCPU_hours": 11, "longest_run": "r²SCANh relaxation in a fixed cell for the elastic constants (6 atoms, 108 k-points, spin-polarised, 4 steps): 7.5 min on 16 vCPUs (AMD EPYC)"}]}, "without_a_value": [{"methods": ["small strains in HSE06, on HSE06", "small strains in HSE06, on HSE06+D3"], "why": "It gave no result. The electrons did not reach self-consistency."}, {"methods": ["small strains in a hybrid, on PBE0"], "why": "It ran, and gave no value of this that we count. Its report says: There are no reliable elastic constants in PBE0. A strained cell lies 4.3 meV per atom higher than it would if its stress were linear in the strain, so the stresses give no reliable elastic constants. That can happen where a strain lets an open shell's orbitals or spins settle into another state, or where the crystal is near an instability."}]}